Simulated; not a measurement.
{"formula": "Rb2AgVS4", "space_group": "Fddd", "property": "cell", "units": {"volume": "Å³ per atom", "a": "Å", "b": "Å", "c": "Å"}, "notes": ["The measured volume is a single paper's, mostly at room temperature, and other papers' can differ from it by 1 or 2%.", "A calculated cell leaves out zero-point and thermal expansion, unless its method names them.", "The starting structure is a measured one from the Crystallography Open Database, with 16 atoms in the primitive cell.", "The ground states with a U are in PBE+U (U = 2.4 eV on V).", "A method without structure_from relaxed the crystal itself. Its time sums all of its runs on this crystal, with any search of magnetic orders. A method with structure_from starts from that ground state, whose runs its time leaves out, and so does one with relaxed_again_from, which then relaxes the crystal by its own method. Runs on elements and free atoms, which many crystals share, are mostly left out too. Machines differ, so like runs' times can differ severalfold. K-points are counted before symmetry."], "measured": [{"quantity": "volume", "value": 28.16, "conditions": "at an unlisted temperature", "source": "Bensch and Dürichen, Chemische Berichte, 1996; COD 1509519"}, {"quantity": "a", "value": 5.82, "conditions": "at an unlisted temperature", "source": "Bensch and Dürichen, Chemische Berichte, 1996; COD 1509519"}, {"quantity": "b", "value": 13.359, "conditions": "at an unlisted temperature", "source": "Bensch and Dürichen, Chemische Berichte, 1996; COD 1509519"}, {"quantity": "c", "value": 23.184, "conditions": "at an unlisted temperature", "source": "Bensch and Dürichen, Chemische Berichte, 1996; COD 1509519"}], "calculated": {"the local density approximation": [{"method": "LDA", "program": "our DFT code", "values": {"volume": 25.36, "a": 5.616, "b": 12.959, "c": 22.298}, "minus_measured": {"volume": -2.8, "a": -0.204, "b": -0.4, "c": -0.886}, "volume_above_measured_percent": -10.0, "vCPU_hours": 0.11, "longest_run": "Our DFT code, LDA single point with band energies (16 atoms, 20 k-points, bands at 22 k-points): 23 s on 4 vCPUs (AMD EPYC)"}], "GGAs": [{"method": "AM05", "program": "VASP 6.6.1", "values": {"volume": 28.77, "a": 5.723, "b": 13.624, "c": 23.617}, "minus_measured": {"volume": 0.61, "a": -0.097, "b": 0.265, "c": 0.433}, "volume_above_measured_percent": 2.1}, {"method": "BLYP", "program": "our DFT code", "values": {"volume": 32.31, "a": 6.001, "b": 14.149, "c": 24.353}, "minus_measured": {"volume": 4.15, "a": 0.181, "b": 0.79, "c": 1.169}, "volume_above_measured_percent": 14.7, "vCPU_hours": 0.14, "longest_run": "Our DFT code, BLYP single point with band energies (16 atoms, 20 k-points, bands at 45 k-points): 36 s on 4 vCPUs (AMD EPYC)"}, {"method": "PBE", "program": "VASP 6.6.1", "values": {"volume": 29.8, "a": 5.834, "b": 13.752, "c": 23.774}, "minus_measured": {"volume": 1.64, "a": 0.014, "b": 0.393, "c": 0.59}, "volume_above_measured_percent": 5.8}, {"method": "PBE", "program": "our DFT code", "values": {"volume": 29.78, "a": 5.835, "b": 13.737, "c": 23.777}, "minus_measured": {"volume": 1.62, "a": 0.015, "b": 0.378, "c": 0.593}, "volume_above_measured_percent": 5.7, "vCPU_hours": 0.15, "longest_run": "Our DFT code, PBE single point with band energies (16 atoms, 20 k-points, bands at 46 k-points): 40 s on 4 vCPUs (AMD EPYC)"}, {"method": "PBEsol", "program": "our DFT code", "values": {"volume": 27.28, "a": 5.702, "b": 13.319, "c": 22.988}, "minus_measured": {"volume": -0.88, "a": -0.118, "b": -0.04, "c": -0.196}, "volume_above_measured_percent": -3.2, "vCPU_hours": 0.14, "longest_run": "Our DFT code, PBEsol single point with band energies (16 atoms, 20 k-points, bands at 43 k-points): 37 s on 4 vCPUs (AMD EPYC)"}, {"method": "PBEsol", "program": "VASP 6.6.1", "values": {"volume": 27.34, "a": 5.704, "b": 13.326, "c": 23.022}, "minus_measured": {"volume": -0.82, "a": -0.116, "b": -0.033, "c": -0.162}, "volume_above_measured_percent": -2.9}, {"method": "revPBE", "program": "our DFT code", "values": {"volume": 32.28, "a": 5.921, "b": 14.166, "c": 24.632}, "minus_measured": {"volume": 4.12, "a": 0.101, "b": 0.807, "c": 1.448}, "volume_above_measured_percent": 14.6, "vCPU_hours": 0.17, "longest_run": "Our DFT code, revPBE single point with band energies (16 atoms, 20 k-points, bands at 45 k-points): 38 s on 4 vCPUs (AMD EPYC)"}, {"method": "RPBE", "program": "our DFT code", "values": {"volume": 32.83, "a": 5.95, "b": 14.251, "c": 24.779}, "minus_measured": {"volume": 4.67, "a": 0.13, "b": 0.892, "c": 1.595}, "volume_above_measured_percent": 16.6, "vCPU_hours": 0.15, "longest_run": "Our DFT code, RPBE single point with band energies (16 atoms, 20 k-points, bands at 40 k-points): 32 s on 4 vCPUs (AMD EPYC)"}], "GGAs with dispersion forces": [{"method": "BEEF-vdW", "program": "VASP 6.6.1", "values": {"volume": 30.38, "a": 5.922, "b": 13.766, "c": 23.851}, "minus_measured": {"volume": 2.22, "a": 0.102, "b": 0.407, "c": 0.667}, "volume_above_measured_percent": 7.9}, {"method": "optB86b-vdW", "program": "VASP 6.6.1", "values": {"volume": 27.37, "a": 5.771, "b": 13.246, "c": 22.916}, "minus_measured": {"volume": -0.79, "a": -0.049, "b": -0.113, "c": -0.268}, "volume_above_measured_percent": -2.8}, {"method": "optB88-vdW", "program": "VASP 6.6.1", "values": {"volume": 27.79, "a": 5.82, "b": 13.302, "c": 22.974}, "minus_measured": {"volume": -0.37, "a": 0.0, "b": -0.057, "c": -0.21}, "volume_above_measured_percent": -1.3}, {"method": "PBE+D3", "program": "our DFT code", "values": {"volume": 27.27, "a": 5.757, "b": 13.256, "c": 22.872}, "minus_measured": {"volume": -0.89, "a": -0.063, "b": -0.103, "c": -0.312}, "volume_above_measured_percent": -3.2, "vCPU_hours": 0.15, "longest_run": "Our DFT code, PBE+D3 single point with band energies (16 atoms, 20 k-points, bands at 43 k-points): 38 s on 4 vCPUs (AMD EPYC)"}, {"method": "rev-vdW-DF2", "program": "VASP 6.6.1", "values": {"volume": 27.49, "a": 5.778, "b": 13.275, "c": 22.938}, "minus_measured": {"volume": -0.67, "a": -0.042, "b": -0.084, "c": -0.246}, "volume_above_measured_percent": -2.4}, {"method": "revPBE+D3", "program": "our DFT code", "values": {"volume": 27.19, "a": 5.758, "b": 13.238, "c": 22.83}, "minus_measured": {"volume": -0.97, "a": -0.062, "b": -0.121, "c": -0.354}, "volume_above_measured_percent": -3.5, "vCPU_hours": 0.13, "longest_run": "Our DFT code, revPBE+D3 single point with band energies (16 atoms, 20 k-points, bands at 30 k-points): 30 s on 4 vCPUs (AMD EPYC)"}, {"method": "rVV10", "program": "VASP 6.6.1", "values": {"volume": 27.83, "a": 5.855, "b": 13.296, "c": 22.877}, "minus_measured": {"volume": -0.33, "a": 0.035, "b": -0.063, "c": -0.307}, "volume_above_measured_percent": -1.2}, {"method": "vdW-DF-cx", "program": "VASP 6.6.1", "values": {"volume": 27.31, "a": 5.741, "b": 13.252, "c": 22.973}, "minus_measured": {"volume": -0.85, "a": -0.079, "b": -0.107, "c": -0.211}, "volume_above_measured_percent": -3.0}, {"method": "vdW-DF2", "program": "VASP 6.6.1", "values": {"volume": 30.31, "a": 6.055, "b": 13.66, "c": 23.453}, "minus_measured": {"volume": 2.15, "a": 0.235, "b": 0.301, "c": 0.269}, "volume_above_measured_percent": 7.6}, {"method": "vdW-DF3-opt2", "program": "VASP 6.6.1", "values": {"volume": 26.99, "a": 5.758, "b": 13.182, "c": 22.758}, "minus_measured": {"volume": -1.17, "a": -0.062, "b": -0.177, "c": -0.426}, "volume_above_measured_percent": -4.2}], "meta-GGAs": [{"method": "LAK", "program": "VASP 6.6.1", "values": {"volume": 28.92, "a": 5.96, "b": 13.495, "c": 23.013}, "minus_measured": {"volume": 0.76, "a": 0.14, "b": 0.136, "c": -0.171}, "volume_above_measured_percent": 2.7}, {"method": "MS2", "program": "VASP 6.6.1", "values": {"volume": 28.39, "a": 5.774, "b": 13.501, "c": 23.307}, "minus_measured": {"volume": 0.23, "a": -0.046, "b": 0.142, "c": 0.123}, "volume_above_measured_percent": 0.8}, {"method": "revTPSS", "program": "VASP 6.6.1", "values": {"volume": 28.94, "a": 5.77, "b": 13.605, "c": 23.596}, "minus_measured": {"volume": 0.78, "a": -0.05, "b": 0.246, "c": 0.412}, "volume_above_measured_percent": 2.8}, {"method": "r²SCAN", "program": "our DFT code", "values": {"volume": 28.57, "a": 5.817, "b": 13.482, "c": 23.318}, "minus_measured": {"volume": 0.41, "a": -0.003, "b": 0.123, "c": 0.134}, "volume_above_measured_percent": 1.4, "vCPU_hours": 0.24, "longest_run": "Our DFT code, r²SCAN single point (16 atoms, 20 k-points, spin-polarised): 61 s on 4 vCPUs (Intel Xeon)"}, {"method": "r²SCAN", "program": "VASP 6.6.1", "values": {"volume": 28.62, "a": 5.818, "b": 13.5, "c": 23.324}, "minus_measured": {"volume": 0.46, "a": -0.002, "b": 0.141, "c": 0.14}, "volume_above_measured_percent": 1.6}, {"method": "r²SCAN", "program": "ABINIT 10.8.3", "values": {"volume": 28.76, "a": 5.822, "b": 13.519, "c": 23.39}, "minus_measured": {"volume": 0.6, "a": 0.002, "b": 0.16, "c": 0.206}, "volume_above_measured_percent": 2.1}, {"method": "r²SCAN+D3", "program": "our DFT code", "values": {"volume": 27.45, "a": 5.785, "b": 13.273, "c": 22.878}, "minus_measured": {"volume": -0.71, "a": -0.035, "b": -0.086, "c": -0.306}, "volume_above_measured_percent": -2.5, "vCPU_hours": 0.16, "longest_run": "Our DFT code, r²SCAN+D3 single point with band energies (16 atoms, 20 k-points, bands at 26 k-points): 26 s on 4 vCPUs (AMD EPYC)"}, {"method": "r²SCAN+D4", "program": "our DFT code", "values": {"volume": 27.92, "a": 5.799, "b": 13.36, "c": 23.059}, "minus_measured": {"volume": -0.24, "a": -0.021, "b": 0.001, "c": -0.125}, "volume_above_measured_percent": -0.9, "vCPU_hours": 0.14, "longest_run": "Our DFT code, r²SCAN+D4 single point (16 atoms, 120 k-points): 24 s on 4 vCPUs (AMD EPYC)"}, {"method": "r²SCAN+rVV10", "program": "our DFT code", "values": {"volume": 27.44, "a": 5.784, "b": 13.261, "c": 22.892}, "minus_measured": {"volume": -0.72, "a": -0.036, "b": -0.098, "c": -0.292}, "volume_above_measured_percent": -2.6, "vCPU_hours": 0.22, "longest_run": "Our DFT code, r²SCAN+rVV10 single point (16 atoms, 20 k-points, spin-polarised): 69 s on 4 vCPUs (Intel Xeon)"}], "functionals with a Hubbard U": [{"method": "PBE+U", "program": "our DFT code", "values": {"volume": 29.86, "a": 5.862, "b": 13.736, "c": 23.739}, "minus_measured": {"volume": 1.7, "a": 0.042, "b": 0.377, "c": 0.555}, "volume_above_measured_percent": 6.0, "vCPU_hours": 0.16, "longest_run": "Our DFT code, PBE+U relaxation (16 atoms, 20 k-points, 6 steps): 18 s on 4 vCPUs (AMD EPYC)"}], "hybrid functionals": [{"method": "B3LYP", "program": "our DFT code", "values": {"volume": 31.32, "a": 5.99, "b": 13.926, "c": 24.029}, "minus_measured": {"volume": 3.16, "a": 0.17, "b": 0.567, "c": 0.845}, "volume_above_measured_percent": 11.2, "vCPU_hours": 1.6, "longest_run": "Our DFT code, B3LYP single point with band energies (16 atoms, 24 k-points, bands at 2 k-points): 1.9 min on 32 vCPUs (Intel Xeon)"}, {"method": "HSE06", "program": "our DFT code", "values": {"volume": 29.39, "a": 5.859, "b": 13.643, "c": 23.529}, "minus_measured": {"volume": 1.23, "a": 0.039, "b": 0.284, "c": 0.345}, "volume_above_measured_percent": 4.3, "vCPU_hours": 0.56, "longest_run": "Our DFT code, r²SCAN single point (16 atoms, 20 k-points, spin-polarised): 61 s on 4 vCPUs (Intel Xeon)"}, {"method": "HSE06+D3", "program": "our DFT code", "values": {"volume": 26.24, "a": 5.753, "b": 13.042, "c": 22.382}, "minus_measured": {"volume": -1.92, "a": -0.067, "b": -0.317, "c": -0.802}, "volume_above_measured_percent": -6.8, "vCPU_hours": 0.62, "longest_run": "Our DFT code, r²SCAN+rVV10 single point (16 atoms, 20 k-points, spin-polarised): 69 s on 4 vCPUs (Intel Xeon)"}, {"method": "HSEsol", "program": "our DFT code", "values": {"volume": 27.67, "a": 5.752, "b": 13.367, "c": 23.03}, "minus_measured": {"volume": -0.49, "a": -0.068, "b": 0.008, "c": -0.154}, "volume_above_measured_percent": -1.8, "vCPU_hours": 1.8, "longest_run": "Our DFT code, HSEsol single point with band energies (16 atoms, 30 k-points, bands at 2 k-points): 3.0 min on 16 vCPUs (Intel Xeon)"}, {"method": "PBE0", "program": "our DFT code", "values": {"volume": 29.17, "a": 5.855, "b": 13.583, "c": 23.476}, "minus_measured": {"volume": 1.01, "a": 0.035, "b": 0.224, "c": 0.292}, "volume_above_measured_percent": 3.6, "vCPU_hours": 0.72, "longest_run": "Our DFT code, r²SCAN single point (16 atoms, 20 k-points, spin-polarised): 61 s on 4 vCPUs (Intel Xeon)"}, {"method": "r²SCAN0", "program": "our DFT code", "values": {"volume": 28.6, "a": 5.858, "b": 13.461, "c": 23.213}, "minus_measured": {"volume": 0.44, "a": 0.038, "b": 0.102, "c": 0.029}, "volume_above_measured_percent": 1.6, "vCPU_hours": 0.53, "longest_run": "Our DFT code, r²SCAN single point (16 atoms, 20 k-points, spin-polarised): 61 s on 4 vCPUs (Intel Xeon)"}, {"method": "r²SCANh", "program": "our DFT code", "values": {"volume": 28.6, "a": 5.833, "b": 13.48, "c": 23.277}, "minus_measured": {"volume": 0.44, "a": 0.013, "b": 0.121, "c": 0.093}, "volume_above_measured_percent": 1.5, "vCPU_hours": 0.89, "longest_run": "Our DFT code, r²SCANh single point with band energies (16 atoms, 24 k-points, bands at 2 k-points): 69 s on 16 vCPUs (Intel Xeon)"}]}, "without_a_value": [{"methods": ["SCAN in VASP"], "why": "Our set-up doesn't run it."}, {"methods": ["r²SCAN-L in VASP"], "why": "Our set-up doesn't run it."}, {"methods": ["OFR2 in VASP"], "why": "Our set-up doesn't run it."}]}